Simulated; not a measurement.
{"formula": "CoSb3", "space_group": "Im-3", "property": "thermal conductivity of the lattice", "units": {"thermal conductivity of the lattice": "W/(m K)"}, "notes": ["Defects scatter too, so a real sample's value tends to lie below a perfect crystal's.", "The starting structure is a measured one from the Crystallography Open Database, with 16 atoms in the primitive cell.", "A method without structure_from relaxed the crystal itself. Its time sums all of its runs on this crystal, with any search of magnetic orders. A method with structure_from starts from that ground state, whose runs its time leaves out, and so does one with relaxed_again_from, which then relaxes the crystal by its own method. Runs on elements and free atoms, which many crystals share, are mostly left out too. Machines differ, so like runs' times can differ severalfold. K-points are counted before symmetry."], "measured": [{"quantity": "thermal conductivity of the lattice", "value": 10, "source": "quoted by Toberer et al., Journal of Materials Chemistry, 2011"}], "calculated": {"other methods": [{"method": "Slack's formula on r²SCAN's elastic constants, at 300 K", "program": "dft", "structure_from": "r²SCAN", "calculation": "Christoffel's equation for sound", "notes": ["This is Slack's formula, with a Grüneisen parameter that is only guessed from Poisson's ratio. No scattering of phonons was calculated, and it is often over twofold off."], "values": {"thermal conductivity of the lattice": 11.5}, "minus_measured": {"thermal conductivity of the lattice": 1.5}, "vCPU_hours": 3.3, "longest_run": "r²SCAN relaxation in a fixed cell for the elastic constants (16 atoms, 9×9×9 k-mesh, 4 steps): 6.8 min on 16 vCPUs (Intel Xeon)"}]}}